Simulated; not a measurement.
{"formula": "Ni2NbGa", "space_group": "Fm-3m", "property": "Sommerfeld coefficient", "units": {"Sommerfeld coefficient": "mJ/(mol K²)"}, "notes": ["A measured coefficient includes the enhancement of the electrons' mass by phonons and by spin fluctuations.", "A value from a ground state's bands leaves out spin–orbit coupling.", "The starting structure is a calculated one from the Materials Project, with 4 atoms in the primitive cell.", "A method without structure_from relaxed the crystal itself. Its time sums all of its runs on this crystal, with any search of magnetic orders. A method with structure_from starts from that ground state, whose runs its time leaves out, and so does one with relaxed_again_from, which then relaxes the crystal by its own method. Runs on elements and free atoms, which many crystals share, are mostly left out too. Machines differ, so like runs' times can differ severalfold. K-points are counted before symmetry."], "measured": [{"quantity": "Sommerfeld coefficient", "value": 6.5, "source": "quoted by Sreenivasa Reddy et al., arXiv:1603.01104, 2016"}], "calculated": {"the local density approximation": [{"method": "LDA's bands alone, averaged over about 0.1 eV", "program": "our DFT code", "values": {"Sommerfeld coefficient": 5.0}, "minus_measured": {"Sommerfeld coefficient": -1.5}, "vCPU_hours": 0.074, "longest_run": "Our DFT code, LDA single point with band energies (4 atoms, 1,024 k-points, bands at 145 k-points): 14 s on 4 vCPUs (Intel Xeon)"}], "GGAs": [{"method": "BLYP's bands alone, averaged over about 0.1 eV", "program": "our DFT code", "values": {"Sommerfeld coefficient": 5.49}, "minus_measured": {"Sommerfeld coefficient": -1.01}, "vCPU_hours": 0.13, "longest_run": "Our DFT code, BLYP single point (8 atoms, 256 k-points, spin-polarised, light settings): 23 s on 4 vCPUs (Intel Xeon)"}, {"method": "PBE's bands alone, averaged over about 0.1 eV", "program": "VASP 6.6.1", "values": {"Sommerfeld coefficient": 5.44}, "minus_measured": {"Sommerfeld coefficient": -1.06}}, {"method": "PBE's bands alone, averaged over about 0.1 eV", "program": "our DFT code", "values": {"Sommerfeld coefficient": 5.42}, "minus_measured": {"Sommerfeld coefficient": -1.08}, "vCPU_hours": 0.13, "longest_run": "Our DFT code, PBE single point (8 atoms, 432 k-points, spin-polarised, light settings): 18 s on 4 vCPUs (Intel Xeon)"}, {"method": "PBEsol's bands alone, averaged over about 0.1 eV", "program": "our DFT code", "values": {"Sommerfeld coefficient": 5.21}, "minus_measured": {"Sommerfeld coefficient": -1.29}, "vCPU_hours": 0.077, "longest_run": "Our DFT code, PBEsol single point with band energies (4 atoms, 1,024 k-points, bands at 145 k-points): 14 s on 4 vCPUs (Intel Xeon)"}, {"method": "PBEsol's bands alone, averaged over about 0.1 eV", "program": "VASP 6.6.1", "values": {"Sommerfeld coefficient": 5.23}, "minus_measured": {"Sommerfeld coefficient": -1.27}}, {"method": "revPBE's bands alone, averaged over about 0.1 eV", "program": "our DFT code", "values": {"Sommerfeld coefficient": 5.52}, "minus_measured": {"Sommerfeld coefficient": -0.98}, "vCPU_hours": 0.13, "longest_run": "Our DFT code, revPBE single point (8 atoms, 256 k-points, spin-polarised, light settings): 22 s on 4 vCPUs (Intel Xeon)"}, {"method": "RPBE's bands alone, averaged over about 0.1 eV", "program": "our DFT code", "values": {"Sommerfeld coefficient": 5.57}, "minus_measured": {"Sommerfeld coefficient": -0.93}, "vCPU_hours": 0.13, "longest_run": "Our DFT code, RPBE relaxation (4 atoms, 16×16×16 k-mesh, 4 steps): 26 s on 4 vCPUs (Intel Xeon)"}], "GGAs with dispersion forces": [{"method": "BEEF-vdW's bands alone, averaged over about 0.1 eV", "program": "VASP 6.6.1", "values": {"Sommerfeld coefficient": 5.43}, "minus_measured": {"Sommerfeld coefficient": -1.07}}, {"method": "optB86b-vdW's bands alone, averaged over about 0.1 eV", "program": "VASP 6.6.1", "values": {"Sommerfeld coefficient": 5.26}, "minus_measured": {"Sommerfeld coefficient": -1.24}}, {"method": "optB88-vdW's bands alone, averaged over about 0.1 eV", "program": "VASP 6.6.1", "values": {"Sommerfeld coefficient": 5.29}, "minus_measured": {"Sommerfeld coefficient": -1.21}}, {"method": "PBE+D3's bands alone, averaged over about 0.1 eV", "program": "our DFT code", "values": {"Sommerfeld coefficient": 5.22}, "minus_measured": {"Sommerfeld coefficient": -1.28}, "vCPU_hours": 0.074, "longest_run": "Our DFT code, PBE+D3 relaxation (4 atoms, 9×9×9 k-mesh, 5 steps): 14 s on 4 vCPUs (Intel Xeon)"}, {"method": "rev-vdW-DF2's bands alone, averaged over about 0.1 eV", "program": "VASP 6.6.1", "values": {"Sommerfeld coefficient": 5.27}, "minus_measured": {"Sommerfeld coefficient": -1.23}}, {"method": "revPBE+D3's bands alone, averaged over about 0.1 eV", "program": "our DFT code", "values": {"Sommerfeld coefficient": 5.14}, "minus_measured": {"Sommerfeld coefficient": -1.36}, "vCPU_hours": 0.083, "longest_run": "Our DFT code, revPBE+D3 relaxation (4 atoms, 16×16×16 k-mesh, 4 steps): 28 s on 4 vCPUs (Intel Xeon)"}, {"method": "rVV10's bands alone, averaged over about 0.1 eV", "program": "VASP 6.6.1", "values": {"Sommerfeld coefficient": 5.5}, "minus_measured": {"Sommerfeld coefficient": -1.0}}, {"method": "vdW-DF-cx's bands alone, averaged over about 0.1 eV", "program": "VASP 6.6.1", "values": {"Sommerfeld coefficient": 5.2}, "minus_measured": {"Sommerfeld coefficient": -1.3}}, {"method": "vdW-DF2's bands alone, averaged over about 0.1 eV", "program": "VASP 6.6.1", "values": {"Sommerfeld coefficient": 5.7}, "minus_measured": {"Sommerfeld coefficient": -0.8}}, {"method": "vdW-DF3-opt2's bands alone, averaged over about 0.1 eV", "program": "VASP 6.6.1", "values": {"Sommerfeld coefficient": 5.25}, "minus_measured": {"Sommerfeld coefficient": -1.25}}], "meta-GGAs": [{"method": "LAK's bands alone, averaged over about 0.1 eV", "program": "VASP 6.6.1", "values": {"Sommerfeld coefficient": 5.13}, "minus_measured": {"Sommerfeld coefficient": -1.37}}, {"method": "MS2's bands alone, averaged over about 0.1 eV", "program": "VASP 6.6.1", "values": {"Sommerfeld coefficient": 4.89}, "minus_measured": {"Sommerfeld coefficient": -1.61}}, {"method": "OFR2's bands alone, averaged over about 0.1 eV", "program": "VASP 6.6.1", "values": {"Sommerfeld coefficient": 5.18}, "minus_measured": {"Sommerfeld coefficient": -1.32}}, {"method": "revTPSS's bands alone, averaged over about 0.1 eV", "program": "VASP 6.6.1", "values": {"Sommerfeld coefficient": 5.15}, "minus_measured": {"Sommerfeld coefficient": -1.35}}, {"method": "r²SCAN's bands alone, averaged over about 0.1 eV", "program": "our DFT code", "values": {"Sommerfeld coefficient": 4.92}, "minus_measured": {"Sommerfeld coefficient": -1.58}, "vCPU_hours": 0.14, "longest_run": "Our DFT code, r²SCAN relaxation (4 atoms, 16×16×16 k-mesh, 4 steps): 27 s on 4 vCPUs (Intel Xeon Platinum 8259CL)"}, {"method": "r²SCAN's bands alone, averaged over about 0.1 eV", "program": "VASP 6.6.1", "values": {"Sommerfeld coefficient": 4.93}, "minus_measured": {"Sommerfeld coefficient": -1.57}}, {"method": "r²SCAN's bands alone, averaged over about 0.1 eV", "program": "ABINIT 10.8.3", "values": {"Sommerfeld coefficient": 4.93}, "minus_measured": {"Sommerfeld coefficient": -1.57}}, {"method": "r²SCAN+D3's bands alone, averaged over about 0.1 eV", "program": "our DFT code", "values": {"Sommerfeld coefficient": 4.84}, "minus_measured": {"Sommerfeld coefficient": -1.66}, "vCPU_hours": 0.19, "longest_run": "Our DFT code, r²SCAN+D3 single point (8 atoms, 432 k-points, spin-polarised, light settings): 33 s on 4 vCPUs (Intel Xeon)"}, {"method": "r²SCAN+D4's bands alone, averaged over about 0.1 eV", "program": "our DFT code", "values": {"Sommerfeld coefficient": 4.88}, "minus_measured": {"Sommerfeld coefficient": -1.62}, "vCPU_hours": 0.16, "longest_run": "Our DFT code, r²SCAN+D4 relaxation (4 atoms, 16×16×16 k-mesh, 4 steps): 28 s on 4 vCPUs (Intel Xeon)"}, {"method": "r²SCAN+rVV10's bands alone, averaged over about 0.1 eV", "program": "our DFT code", "values": {"Sommerfeld coefficient": 4.88}, "minus_measured": {"Sommerfeld coefficient": -1.62}, "vCPU_hours": 0.13, "longest_run": "Our DFT code, r²SCAN+rVV10 single point (8 atoms, 432 k-points, spin-polarised, light settings): 13 s on 4 vCPUs (Intel Xeon Platinum 8488C)"}, {"method": "r²SCAN-L's bands alone, averaged over about 0.1 eV", "program": "VASP 6.6.1", "values": {"Sommerfeld coefficient": 5.31}, "minus_measured": {"Sommerfeld coefficient": -1.19}}]}, "without_a_value": [{"methods": ["SCAN in VASP"], "why": "Our set-up doesn't run it."}, {"methods": ["AM05 in VASP"], "why": "It gave no result. The structure did not settle into a minimum."}, {"methods": ["PBE+U in our DFT code"], "why": "Our set-up doesn't run it: PBE+U's Hubbard U and elements' energies were fitted to oxides, and don't hold in an alloy."}]}